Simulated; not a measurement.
{"formula": "LiBr", "space_group": "Fm-3m", "property": "cell", "units": {"volume": "Å³ per atom", "a": "Å"}, "notes": ["The measured volume is a single paper's, mostly at room temperature, and other papers' can differ from it by 1 or 2%.", "A calculated cell leaves out zero-point and thermal expansion, unless its method names them.", "The starting structure is a measured one from the Crystallography Open Database, with 2 atoms in the primitive cell.", "A method without structure_from relaxed the crystal itself. Its time sums all of its runs on this crystal, with any search of magnetic orders. A method with structure_from starts from that ground state, whose runs its time leaves out, and so does one with relaxed_again_from, which then relaxes the crystal by its own method. Runs on elements and free atoms, which many crystals share, are mostly left out too. Machines differ, so like runs' times can differ severalfold. K-points are counted before symmetry."], "measured": [{"quantity": "volume", "value": 20.81, "conditions": "at an unlisted temperature", "source": "Wyckoff, Crystal Structures, volume 1, 1963; COD 9008664"}, {"quantity": "a", "value": 5.501, "conditions": "at an unlisted temperature", "source": "Wyckoff, Crystal Structures, volume 1, 1963; COD 9008664"}], "calculated": {"learned potentials": [{"method": "MACE-MPA-0 (a learned potential that was trained on PBE), at its own relaxed structure and not DFT's", "program": "UPET 0.3.1; MACE 0.3.16; ASE 3.30", "calculation": "a look by learned potentials", "values": {"volume": 21.09}, "minus_measured": {"volume": 0.28}, "vCPU_hours": 0.2, "longest_run": "The learned potentials MACE-MPA-0, PET-MAD, PET-OMat and PET-OMATPES, relaxation in each (6 atoms): 30 s on 4 vCPUs (AMD EPYC)", "time_is_shared_with": ["PET-MAD", "PET-OMATPES", "PET-OMat"]}, {"method": "PET-MAD (a learned potential that was trained on r²SCAN), at its own relaxed structure and not DFT's", "program": "UPET 0.3.1; MACE 0.3.16; ASE 3.30", "calculation": "a look by learned potentials", "values": {"volume": 20.45}, "minus_measured": {"volume": -0.36}, "vCPU_hours": 0.2, "longest_run": "The learned potentials MACE-MPA-0, PET-MAD, PET-OMat and PET-OMATPES, relaxation in each (6 atoms): 30 s on 4 vCPUs (AMD EPYC)", "time_is_shared_with": ["PET-OMATPES", "PET-OMat", "MACE-MPA-0"]}, {"method": "PET-OMat (a learned potential that was trained on PBE), at its own relaxed structure and not DFT's", "program": "UPET 0.3.1; MACE 0.3.16; ASE 3.30", "calculation": "a look by learned potentials", "values": {"volume": 20.89}, "minus_measured": {"volume": 0.08}, "vCPU_hours": 0.2, "longest_run": "The learned potentials MACE-MPA-0, PET-MAD, PET-OMat and PET-OMATPES, relaxation in each (6 atoms): 30 s on 4 vCPUs (AMD EPYC)", "time_is_shared_with": ["PET-MAD", "PET-OMATPES", "MACE-MPA-0"]}, {"method": "PET-OMATPES (a learned potential that was trained on r²SCAN), at its own relaxed structure and not DFT's", "program": "UPET 0.3.1; MACE 0.3.16; ASE 3.30", "calculation": "a look by learned potentials", "values": {"volume": 20.3}, "minus_measured": {"volume": -0.51}, "vCPU_hours": 0.2, "longest_run": "The learned potentials MACE-MPA-0, PET-MAD, PET-OMat and PET-OMATPES, relaxation in each (6 atoms): 30 s on 4 vCPUs (AMD EPYC)", "time_is_shared_with": ["PET-MAD", "PET-OMat", "MACE-MPA-0"]}], "the local density approximation": [{"method": "LDA", "program": "our DFT code", "values": {"volume": 18.72, "a": 5.311}, "minus_measured": {"volume": -2.09, "a": -0.19}, "volume_above_measured_percent": -10.0, "vCPU_hours": 0.0056, "longest_run": "Our DFT code, LDA single point (2 atoms, 6×6×6 k-mesh, spin-polarised): 1 s on 4 vCPUs (Intel Xeon)"}], "GGAs": [{"method": "AM05", "program": "VASP 6.6.1", "values": {"volume": 20.49, "a": 5.473}, "minus_measured": {"volume": -0.32, "a": -0.028}, "volume_above_measured_percent": -1.5}, {"method": "BLYP", "program": "our DFT code", "values": {"volume": 22.18, "a": 5.62}, "minus_measured": {"volume": 1.37, "a": 0.119}, "volume_above_measured_percent": 6.6, "vCPU_hours": 0.0067, "longest_run": "Our DFT code, BLYP relaxation (2 atoms, 6×6×6 k-mesh, 4 steps): 2 s on 4 vCPUs (Intel Xeon)"}, {"method": "PBE", "program": "VASP 6.6.1", "values": {"volume": 20.86, "a": 5.505}, "minus_measured": {"volume": 0.05, "a": 0.004}, "volume_above_measured_percent": 0.2}, {"method": "PBE", "program": "our DFT code", "values": {"volume": 20.91, "a": 5.51}, "minus_measured": {"volume": 0.1, "a": 0.009}, "volume_above_measured_percent": 0.5, "vCPU_hours": 0.018, "longest_run": "Our DFT code, PBE relaxation (2 atoms, 6×6×6 k-mesh, 3 steps): 6 s on 4 vCPUs (Intel Xeon)"}, {"method": "PBEsol", "program": "our DFT code", "values": {"volume": 19.82, "a": 5.413}, "minus_measured": {"volume": -0.99, "a": -0.088}, "volume_above_measured_percent": -4.7, "vCPU_hours": 0.0056, "longest_run": "Our DFT code, PBEsol single point (2 atoms, 6×6×6 k-mesh, spin-polarised): 1 s on 4 vCPUs (Intel Xeon)"}, {"method": "PBEsol", "program": "VASP 6.6.1", "values": {"volume": 19.8, "a": 5.41}, "minus_measured": {"volume": -1.01, "a": -0.091}, "volume_above_measured_percent": -4.9}, {"method": "revPBE", "program": "our DFT code", "values": {"volume": 22.08, "a": 5.611}, "minus_measured": {"volume": 1.27, "a": 0.11}, "volume_above_measured_percent": 6.1, "vCPU_hours": 0.0056, "longest_run": "Our DFT code, revPBE single point (2 atoms, 6×6×6 k-mesh, spin-polarised): 1 s on 4 vCPUs (Intel Xeon)"}, {"method": "RPBE", "program": "our DFT code", "values": {"volume": 22.25, "a": 5.625}, "minus_measured": {"volume": 1.44, "a": 0.124}, "volume_above_measured_percent": 6.9, "vCPU_hours": 0.0078, "longest_run": "Our DFT code, RPBE relaxation (2 atoms, 6×6×6 k-mesh, 4 steps): 3 s on 4 vCPUs (Intel Xeon)"}, {"method": "PBEsol, at 300 K with vibrations, on the crystal relaxed again in that", "program": "Our DFT code; the learned potential PET-OMAD; the learned potential PET-MAD; the learned potential PET-OMat", "relaxed_again_from": "r²SCAN", "calculation": "quasi-harmonic phonons", "notes": ["Learned potentials only chose its wavevectors and screened its stability."], "values": {"volume": 20.8}, "details": {"volume": "and 19.82 without them"}, "minus_measured": {"volume": -0.01}, "vCPU_hours": 0.11, "longest_run": "Our DFT code, PBEsol single point (8 atoms, 72 k-points): 3 s on 4 vCPUs (Intel Xeon)"}], "GGAs with dispersion forces": [{"method": "BEEF-vdW", "program": "VASP 6.6.1", "values": {"volume": 20.96, "a": 5.514}, "minus_measured": {"volume": 0.15, "a": 0.013}, "volume_above_measured_percent": 0.7}, {"method": "optB86b-vdW", "program": "VASP 6.6.1", "values": {"volume": 20.27, "a": 5.453}, "minus_measured": {"volume": -0.54, "a": -0.048}, "volume_above_measured_percent": -2.6}, {"method": "optB88-vdW", "program": "VASP 6.6.1", "values": {"volume": 20.47, "a": 5.471}, "minus_measured": {"volume": -0.34, "a": -0.03}, "volume_above_measured_percent": -1.6}, {"method": "PBE+D3", "program": "our DFT code", "values": {"volume": 19.45, "a": 5.379}, "minus_measured": {"volume": -1.36, "a": -0.122}, "volume_above_measured_percent": -6.5, "vCPU_hours": 0.018, "longest_run": "Our DFT code, PBE+D3 single point (2 atoms, 6×6×6 k-mesh, spin-polarised): 4 s on 4 vCPUs (Intel Xeon)"}, {"method": "rev-vdW-DF2", "program": "VASP 6.6.1", "values": {"volume": 20.34, "a": 5.46}, "minus_measured": {"volume": -0.47, "a": -0.041}, "volume_above_measured_percent": -2.2}, {"method": "revPBE+D3", "program": "our DFT code", "values": {"volume": 19.03, "a": 5.34}, "minus_measured": {"volume": -1.78, "a": -0.161}, "volume_above_measured_percent": -8.5, "vCPU_hours": 0.0067, "longest_run": "Our DFT code, revPBE+D3 single point (2 atoms, 6×6×6 k-mesh, spin-polarised): 1 s on 4 vCPUs (Intel Xeon)"}, {"method": "rVV10", "program": "VASP 6.6.1", "values": {"volume": 20.63, "a": 5.485}, "minus_measured": {"volume": -0.18, "a": -0.016}, "volume_above_measured_percent": -0.8}, {"method": "vdW-DF-cx", "program": "VASP 6.6.1", "values": {"volume": 20.22, "a": 5.449}, "minus_measured": {"volume": -0.59, "a": -0.052}, "volume_above_measured_percent": -2.8}, {"method": "vdW-DF2", "program": "VASP 6.6.1", "values": {"volume": 21.97, "a": 5.601}, "minus_measured": {"volume": 1.16, "a": 0.1}, "volume_above_measured_percent": 5.6}, {"method": "vdW-DF3-opt2", "program": "VASP 6.6.1", "values": {"volume": 20.02, "a": 5.431}, "minus_measured": {"volume": -0.79, "a": -0.07}, "volume_above_measured_percent": -3.8}], "meta-GGAs": [{"method": "LAK", "program": "VASP 6.6.1", "values": {"volume": 21.0, "a": 5.518}, "minus_measured": {"volume": 0.19, "a": 0.017}, "volume_above_measured_percent": 0.9}, {"method": "MS2", "program": "VASP 6.6.1", "values": {"volume": 20.04, "a": 5.432}, "minus_measured": {"volume": -0.77, "a": -0.069}, "volume_above_measured_percent": -3.7}, {"method": "r²SCAN", "program": "our DFT code", "values": {"volume": 20.58, "a": 5.481}, "minus_measured": {"volume": -0.23, "a": -0.02}, "volume_above_measured_percent": -1.1, "vCPU_hours": 0.0067, "longest_run": "Our DFT code, r²SCAN relaxation (2 atoms, 6×6×6 k-mesh, 3 steps): 2 s on 4 vCPUs (Intel Xeon 6975P-C)"}, {"method": "r²SCAN", "program": "VASP 6.6.1", "values": {"volume": 20.57, "a": 5.48}, "minus_measured": {"volume": -0.24, "a": -0.021}, "volume_above_measured_percent": -1.1}, {"method": "r²SCAN", "program": "ABINIT 10.8.3", "values": {"volume": 20.61, "a": 5.483}, "minus_measured": {"volume": -0.2, "a": -0.018}, "volume_above_measured_percent": -1.0}, {"method": "r²SCAN+D3", "program": "our DFT code", "values": {"volume": 19.91, "a": 5.421}, "minus_measured": {"volume": -0.9, "a": -0.08}, "volume_above_measured_percent": -4.3, "vCPU_hours": 0.0067, "longest_run": "Our DFT code, r²SCAN+D3 single point (2 atoms, 6×6×6 k-mesh, spin-polarised): 1 s on 4 vCPUs (Intel Xeon)"}, {"method": "r²SCAN+D4", "program": "our DFT code", "values": {"volume": 20.28, "a": 5.454}, "minus_measured": {"volume": -0.53, "a": -0.047}, "volume_above_measured_percent": -2.5, "vCPU_hours": 0.0078, "longest_run": "Our DFT code, r²SCAN+D4 relaxation (2 atoms, 6×6×6 k-mesh, 3 steps): 2 s on 4 vCPUs (Intel Xeon)"}, {"method": "r²SCAN+rVV10", "program": "our DFT code", "values": {"volume": 20.11, "a": 5.438}, "minus_measured": {"volume": -0.7, "a": -0.063}, "volume_above_measured_percent": -3.4, "vCPU_hours": 0.0078, "longest_run": "Our DFT code, r²SCAN+rVV10 single point (2 atoms, 6×6×6 k-mesh, spin-polarised): 2 s on 4 vCPUs (Intel Xeon)"}, {"method": "SCAN", "program": "VASP 6.6.1", "values": {"volume": 20.41, "a": 5.465}, "minus_measured": {"volume": -0.4, "a": -0.036}, "volume_above_measured_percent": -1.9}, {"method": "r²SCAN, at 300 K with vibrations", "program": "Our DFT code; the learned potential PET-OMAD; the learned potential PET-MAD; the learned potential PET-OMat", "structure_from": "r²SCAN", "calculation": "quasi-harmonic phonons", "notes": ["Learned potentials only chose its wavevectors and screened its stability."], "values": {"volume": 21.66}, "details": {"volume": "and 20.58 without them"}, "minus_measured": {"volume": 0.85}, "vCPU_hours": 0.18, "longest_run": "Our DFT code, r²SCAN single point (8 atoms, 60 k-points): 14 s on 4 vCPUs (Intel Xeon)"}], "hybrid functionals": [{"method": "B3LYP", "program": "our DFT code", "values": {"volume": 21.6, "a": 5.57}, "minus_measured": {"volume": 0.79, "a": 0.069}, "volume_above_measured_percent": 3.8, "vCPU_hours": 0.036, "longest_run": "Our DFT code, B3LYP relaxation (2 atoms, 4×4×4 k-mesh, 3 steps): 3 s on 16 vCPUs (Intel Xeon)"}, {"method": "HSE06", "program": "our DFT code", "values": {"volume": 20.58, "a": 5.481}, "minus_measured": {"volume": -0.23, "a": -0.02}, "volume_above_measured_percent": -1.1, "vCPU_hours": 0.22, "longest_run": "Our DFT code, HSE06 single point with band energies (2 atoms, 5×5×5 k-mesh, bands at 1 k-point): 35 s on 16 vCPUs (Intel Xeon)"}, {"method": "HSE06", "program": "VASP 6.6.1", "values": {"volume": 20.54, "a": 5.477}, "minus_measured": {"volume": -0.27, "a": -0.024}, "volume_above_measured_percent": -1.3}, {"method": "HSE06+D3", "program": "our DFT code", "values": {"volume": 19.03, "a": 5.339}, "minus_measured": {"volume": -1.78, "a": -0.162}, "volume_above_measured_percent": -8.6, "vCPU_hours": 0.04, "longest_run": "Our DFT code, HSE06+D3 relaxation (2 atoms, 4×4×4 k-mesh, 3 steps): 3 s on 16 vCPUs (Intel Xeon)"}, {"method": "HSEsol", "program": "our DFT code", "values": {"volume": 19.82, "a": 5.412}, "minus_measured": {"volume": -0.99, "a": -0.089}, "volume_above_measured_percent": -4.8, "vCPU_hours": 0.046, "longest_run": "Our DFT code, HSEsol relaxation (2 atoms, 4×4×4 k-mesh, 3 steps): 5 s on 16 vCPUs (Intel Xeon)"}, {"method": "PBE0", "program": "our DFT code", "values": {"volume": 20.58, "a": 5.481}, "minus_measured": {"volume": -0.23, "a": -0.02}, "volume_above_measured_percent": -1.1, "vCPU_hours": 0.036, "longest_run": "Our DFT code, PBE0 relaxation (2 atoms, 4×4×4 k-mesh, 2 steps): 3 s on 16 vCPUs (Intel Xeon)"}, {"method": "r²SCAN0", "program": "our DFT code", "values": {"volume": 20.41, "a": 5.465}, "minus_measured": {"volume": -0.4, "a": -0.036}, "volume_above_measured_percent": -1.9, "vCPU_hours": 0.04, "longest_run": "Our DFT code, r²SCAN0 relaxation (2 atoms, 4×4×4 k-mesh, 3 steps): 4 s on 16 vCPUs (Intel Xeon)"}, {"method": "r²SCANh", "program": "our DFT code", "values": {"volume": 20.58, "a": 5.481}, "minus_measured": {"volume": -0.23, "a": -0.02}, "volume_above_measured_percent": -1.1, "vCPU_hours": 0.076, "longest_run": "Our DFT code, r²SCANh relaxation (2 atoms, 4×4×4 k-mesh, 2 steps): 12 s on 16 vCPUs (Intel Xeon)"}], "quantum Monte Carlo and coupled clusters": [{"method": "AFQMC", "program": "Our DFT code; VASP 6.6.1", "structure_from": "r²SCAN", "calculation": "AFQMC on the volume", "qualified_as": {"volume": "in a supercell of 8 atoms, carried to the infinite crystal by the RPA"}, "uncertainty_of_the_calculation": {"volume": 0.27}, "notes": ["Our DFT code calculated the energy by auxiliary-field quantum Monte Carlo (AFQMC) at 18.62, 20.58 and 22.74 Å³ per atom, in a supercell of 8 atoms at one k-point, with a basis made from PBEsol's orbitals. VASP carried it to the infinite crystal by the random-phase approximation (RPA) on Hartree–Fock orbitals."], "values": {"volume": 20.01}, "minus_measured": {"volume": -0.8}}]}, "without_a_value": [{"methods": ["revTPSS in VASP"], "why": "Our set-up doesn't run it."}, {"methods": ["r²SCAN-L in VASP"], "why": "Our set-up doesn't run it."}, {"methods": ["OFR2 in VASP"], "why": "Our set-up doesn't run it."}]}